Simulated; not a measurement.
{"formula": "YbTe", "space_group": "Fm-3m", "property": "cell", "units": {"volume": "Å³ per atom", "a": "Å"}, "notes": ["The measured volume is a single paper's, mostly at room temperature, and other papers' can differ from it by 1 or 2%.", "A calculated cell leaves out zero-point and thermal expansion, unless its method names them.", "The starting structure is a measured one from the Crystallography Open Database, with 2 atoms in the primitive cell.", "A method without structure_from relaxed the crystal itself. Its time sums all of its runs on this crystal, with any search of magnetic orders. A method with structure_from starts from that ground state, whose runs its time leaves out, and so does one with relaxed_again_from, which then relaxes the crystal by its own method. Runs on elements and free atoms, which many crystals share, are mostly left out too. Machines differ, so like runs' times can differ severalfold. K-points are counted before symmetry."], "measured": [{"quantity": "volume", "value": 32.25, "conditions": "at an unlisted temperature", "source": "Colloques Internationaux du Centre National de la Recherche Scientifique 157, 397, 1967; COD 1540129"}, {"quantity": "a", "value": 6.366, "conditions": "at an unlisted temperature", "source": "Colloques Internationaux du Centre National de la Recherche Scientifique 157, 397, 1967; COD 1540129"}], "calculated": {"the local density approximation": [{"method": "LDA", "program": "our DFT code", "values": {"volume": 28.0, "a": 6.073}, "minus_measured": {"volume": -4.25, "a": -0.293}, "volume_above_measured_percent": -13.2, "vCPU_hours": 0.03, "longest_run": "Our DFT code, LDA relaxation (2 atoms, 16×16×16 k-mesh, 4 steps): 9 s on 4 vCPUs (Intel Xeon)"}], "GGAs": [{"method": "AM05", "program": "VASP 6.6.1", "values": {"volume": 29.39, "a": 6.172}, "minus_measured": {"volume": -2.86, "a": -0.194}, "volume_above_measured_percent": -8.9}, {"method": "BLYP", "program": "our DFT code", "values": {"volume": 33.79, "a": 6.466}, "minus_measured": {"volume": 1.54, "a": 0.1}, "volume_above_measured_percent": 4.8, "vCPU_hours": 0.029, "longest_run": "Our DFT code, BLYP relaxation (2 atoms, 15×15×15 k-mesh, 2 steps): 5 s on 4 vCPUs (Intel Xeon)"}, {"method": "PBE", "program": "VASP 6.6.1", "values": {"volume": 31.12, "a": 6.291}, "minus_measured": {"volume": -1.13, "a": -0.075}, "volume_above_measured_percent": -3.5}, {"method": "PBE", "program": "our DFT code", "values": {"volume": 31.27, "a": 6.301}, "minus_measured": {"volume": -0.98, "a": -0.065}, "volume_above_measured_percent": -3.0, "vCPU_hours": 0.031, "longest_run": "Our DFT code, PBE relaxation (2 atoms, 11×11×11 k-mesh, 4 steps): 8 s on 4 vCPUs (Intel Xeon)"}, {"method": "PBEsol", "program": "our DFT code", "notes": ["PBEsol puts Yb's filled 4f levels too high, which narrows the gap of a compound of divalent Yb or closes it, and its volume can be 10% too small."], "values": {"volume": 29.2, "a": 6.159}, "minus_measured": {"volume": -3.05, "a": -0.207}, "volume_above_measured_percent": -9.4, "vCPU_hours": 0.077, "longest_run": "Our DFT code, PBEsol relaxation (2 atoms, 15×15×15 k-mesh, 3 steps): 23 s on 4 vCPUs (Intel Xeon)"}, {"method": "PBEsol", "program": "VASP 6.6.1", "values": {"volume": 29.06, "a": 6.149}, "minus_measured": {"volume": -3.19, "a": -0.217}, "volume_above_measured_percent": -9.9}, {"method": "revPBE", "program": "our DFT code", "values": {"volume": 32.51, "a": 6.383}, "minus_measured": {"volume": 0.26, "a": 0.017}, "volume_above_measured_percent": 0.8, "vCPU_hours": 0.026, "longest_run": "Our DFT code, revPBE relaxation (2 atoms, 15×15×15 k-mesh, 2 steps): 6 s on 4 vCPUs (Intel Xeon)"}, {"method": "RPBE", "program": "our DFT code", "values": {"volume": 32.98, "a": 6.414}, "minus_measured": {"volume": 0.73, "a": 0.048}, "volume_above_measured_percent": 2.3, "vCPU_hours": 0.031, "longest_run": "Our DFT code, RPBE single point (2 atoms, 9×9×9 k-mesh, spin-polarised, light settings): 10 s on 4 vCPUs (Intel Xeon)"}, {"method": "PBEsol, at 300 K with vibrations, on the crystal relaxed again in that", "program": "Our DFT code; the learned potential PET-OMat", "relaxed_again_from": "r²SCAN+rVV10", "calculation": "quasi-harmonic phonons", "notes": ["Learned potentials only chose its wavevectors and screened its stability."], "values": {"volume": 29.64}, "details": {"volume": "and 29.21 without them"}, "minus_measured": {"volume": -2.61}, "vCPU_hours": 0.63, "longest_run": "Our DFT code, PBEsol single point (8 atoms, 120 k-points): 80 s on 4 vCPUs (Intel Xeon)"}], "GGAs with dispersion forces": [{"method": "BEEF-vdW", "program": "VASP 6.6.1", "values": {"volume": 32.96, "a": 6.413}, "minus_measured": {"volume": 0.71, "a": 0.047}, "volume_above_measured_percent": 2.2}, {"method": "optB86b-vdW", "program": "VASP 6.6.1", "values": {"volume": 30.1, "a": 6.221}, "minus_measured": {"volume": -2.15, "a": -0.145}, "volume_above_measured_percent": -6.7}, {"method": "optB88-vdW", "program": "VASP 6.6.1", "values": {"volume": 30.88, "a": 6.274}, "minus_measured": {"volume": -1.37, "a": -0.092}, "volume_above_measured_percent": -4.3}, {"method": "PBE+D3", "program": "our DFT code", "values": {"volume": 29.51, "a": 6.181}, "minus_measured": {"volume": -2.74, "a": -0.185}, "volume_above_measured_percent": -8.5, "vCPU_hours": 0.037, "longest_run": "Our DFT code, PBE+D3 relaxation (2 atoms, 11×11×11 k-mesh, 5 steps): 10 s on 4 vCPUs (Intel Xeon)"}, {"method": "rev-vdW-DF2", "program": "VASP 6.6.1", "values": {"volume": 30.23, "a": 6.231}, "minus_measured": {"volume": -2.02, "a": -0.135}, "volume_above_measured_percent": -6.2}, {"method": "revPBE+D3", "program": "our DFT code", "values": {"volume": 29.13, "a": 6.154}, "minus_measured": {"volume": -3.12, "a": -0.212}, "volume_above_measured_percent": -9.7, "vCPU_hours": 0.028, "longest_run": "Our DFT code, revPBE+D3 relaxation (2 atoms, 15×15×15 k-mesh, 3 steps): 7 s on 4 vCPUs (Intel Xeon)"}, {"method": "rVV10", "program": "VASP 6.6.1", "values": {"volume": 31.45, "a": 6.313}, "minus_measured": {"volume": -0.8, "a": -0.053}, "volume_above_measured_percent": -2.5}, {"method": "vdW-DF-cx", "program": "VASP 6.6.1", "values": {"volume": 29.56, "a": 6.184}, "minus_measured": {"volume": -2.69, "a": -0.182}, "volume_above_measured_percent": -8.4}, {"method": "vdW-DF2", "program": "VASP 6.6.1", "values": {"volume": 34.41, "a": 6.505}, "minus_measured": {"volume": 2.16, "a": 0.139}, "volume_above_measured_percent": 6.7}, {"method": "vdW-DF3-opt2", "program": "VASP 6.6.1", "values": {"volume": 30.02, "a": 6.216}, "minus_measured": {"volume": -2.23, "a": -0.15}, "volume_above_measured_percent": -6.9}], "meta-GGAs": [{"method": "LAK", "program": "VASP 6.6.1", "values": {"volume": 32.46, "a": 6.38}, "minus_measured": {"volume": 0.21, "a": 0.014}, "volume_above_measured_percent": 0.7}, {"method": "MS2", "program": "VASP 6.6.1", "values": {"volume": 29.5, "a": 6.18}, "minus_measured": {"volume": -2.75, "a": -0.186}, "volume_above_measured_percent": -8.5}, {"method": "OFR2", "program": "VASP 6.6.1", "values": {"volume": 29.45, "a": 6.176}, "minus_measured": {"volume": -2.8, "a": -0.19}, "volume_above_measured_percent": -8.7}, {"method": "revTPSS", "program": "VASP 6.6.1", "values": {"volume": 29.61, "a": 6.187}, "minus_measured": {"volume": -2.64, "a": -0.179}, "volume_above_measured_percent": -8.2}, {"method": "r²SCAN", "program": "our DFT code", "values": {"volume": 30.89, "a": 6.275}, "minus_measured": {"volume": -1.36, "a": -0.091}, "volume_above_measured_percent": -4.2, "vCPU_hours": 0.084, "longest_run": "Our DFT code, r²SCAN relaxation (2 atoms, 15×15×15 k-mesh, 2 steps): 35 s on 4 vCPUs (Intel Xeon)"}, {"method": "r²SCAN", "program": "VASP 6.6.1", "values": {"volume": 30.82, "a": 6.271}, "minus_measured": {"volume": -1.43, "a": -0.095}, "volume_above_measured_percent": -4.4}, {"method": "r²SCAN", "program": "ABINIT 10.8.3", "values": {"volume": 30.87, "a": 6.274}, "minus_measured": {"volume": -1.38, "a": -0.092}, "volume_above_measured_percent": -4.3}, {"method": "r²SCAN+D3", "program": "our DFT code", "values": {"volume": 30.13, "a": 6.223}, "minus_measured": {"volume": -2.12, "a": -0.143}, "volume_above_measured_percent": -6.6, "vCPU_hours": 0.091, "longest_run": "Our DFT code, r²SCAN+D3 relaxation (2 atoms, 15×15×15 k-mesh, 3 steps): 41 s on 4 vCPUs (Intel Xeon)"}, {"method": "r²SCAN+D4", "program": "our DFT code", "values": {"volume": 30.46, "a": 6.246}, "minus_measured": {"volume": -1.79, "a": -0.12}, "volume_above_measured_percent": -5.5, "vCPU_hours": 0.096, "longest_run": "Our DFT code, r²SCAN+D4 relaxation (2 atoms, 15×15×15 k-mesh, 3 steps): 44 s on 4 vCPUs (Intel Xeon)"}, {"method": "r²SCAN+rVV10", "program": "our DFT code", "values": {"volume": 30.17, "a": 6.226}, "minus_measured": {"volume": -2.08, "a": -0.14}, "volume_above_measured_percent": -6.5, "vCPU_hours": 0.072, "longest_run": "Our DFT code, r²SCAN+rVV10 relaxation (2 atoms, 15×15×15 k-mesh, 3 steps): 15 s on 4 vCPUs (Intel Xeon)"}, {"method": "r²SCAN-L", "program": "VASP 6.6.1", "values": {"volume": 31.02, "a": 6.284}, "minus_measured": {"volume": -1.23, "a": -0.082}, "volume_above_measured_percent": -3.8}, {"method": "SCAN", "program": "VASP 6.6.1", "values": {"volume": 30.29, "a": 6.235}, "minus_measured": {"volume": -1.96, "a": -0.131}, "volume_above_measured_percent": -6.1}, {"method": "r²SCAN+rVV10, at 300 K with vibrations", "program": "Our DFT code; the learned potential PET-OMat", "structure_from": "r²SCAN+rVV10", "calculation": "quasi-harmonic phonons", "notes": ["Learned potentials only chose its wavevectors and screened its stability."], "values": {"volume": 30.58}, "details": {"volume": "and 30.17 without them"}, "minus_measured": {"volume": -1.67}, "vCPU_hours": 11, "longest_run": "Our DFT code, r²SCAN+rVV10 single point (8 atoms, 128 k-points): 6.7 min on 16 vCPUs (Intel Xeon)"}], "hybrid functionals": [{"method": "B3LYP", "program": "our DFT code", "values": {"volume": 34.28, "a": 6.497}, "minus_measured": {"volume": 2.03, "a": 0.131}, "volume_above_measured_percent": 6.3, "vCPU_hours": 1.5, "longest_run": "Our DFT code, B3LYP relaxation (2 atoms, 9×9×9 k-mesh, 5 steps): 4.9 min on 16 vCPUs (Intel Xeon)"}, {"method": "HSE06", "program": "our DFT code", "values": {"volume": 32.77, "a": 6.4}, "minus_measured": {"volume": 0.52, "a": 0.034}, "volume_above_measured_percent": 1.6, "vCPU_hours": 1.1, "longest_run": "Our DFT code, HSE06 relaxation (2 atoms, 9×9×9 k-mesh, 4 steps): 3.6 min on 16 vCPUs (Intel Xeon)"}, {"method": "HSE06+D3", "program": "our DFT code", "values": {"volume": 30.4, "a": 6.242}, "minus_measured": {"volume": -1.85, "a": -0.124}, "volume_above_measured_percent": -5.7, "vCPU_hours": 1.2, "longest_run": "Our DFT code, HSE06+D3 relaxation (2 atoms, 9×9×9 k-mesh, 4 steps): 4.0 min on 16 vCPUs (Intel Xeon)"}, {"method": "HSEsol", "program": "our DFT code", "values": {"volume": 31.39, "a": 6.309}, "minus_measured": {"volume": -0.86, "a": -0.057}, "volume_above_measured_percent": -2.7, "vCPU_hours": 1.4, "longest_run": "Our DFT code, HSEsol relaxation (2 atoms, 9×9×9 k-mesh, 4 steps): 4.7 min on 16 vCPUs (Intel Xeon)"}, {"method": "PBE0", "program": "our DFT code", "values": {"volume": 32.77, "a": 6.4}, "minus_measured": {"volume": 0.52, "a": 0.034}, "volume_above_measured_percent": 1.6, "vCPU_hours": 1.3, "longest_run": "Our DFT code, PBE0 relaxation (2 atoms, 9×9×9 k-mesh, 4 steps): 4.2 min on 16 vCPUs (Intel Xeon)"}, {"method": "r²SCAN0", "program": "our DFT code", "values": {"volume": 32.5, "a": 6.383}, "minus_measured": {"volume": 0.25, "a": 0.017}, "volume_above_measured_percent": 0.8, "vCPU_hours": 1.4, "longest_run": "Our DFT code, r²SCAN0 relaxation (2 atoms, 9×9×9 k-mesh, 4 steps): 4.3 min on 16 vCPUs (Intel Xeon)"}, {"method": "r²SCANh", "program": "our DFT code", "values": {"volume": 31.78, "a": 6.335}, "minus_measured": {"volume": -0.47, "a": -0.031}, "volume_above_measured_percent": -1.4, "vCPU_hours": 1.5, "longest_run": "Our DFT code, r²SCANh relaxation (2 atoms, 9×9×9 k-mesh, 4 steps): 4.6 min on 16 vCPUs (Intel Xeon)"}]}, "without_a_value": [{"methods": ["AFQMC on the volume"], "why": "Our set-up doesn't run it: AFQMC isn't set up for Yb, for want of an atomic dataset with which its Hartree–Fock and RPA parts are known to be sound."}]}